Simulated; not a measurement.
{"formula": "UN", "space_group": "Fm-3m", "property": "formation and cohesive energy", "units": {"formation energy": "eV per atom", "cohesive energy": "eV per atom"}, "notes": ["A measured enthalpy of formation is usually for about 298 K, and from the elements in their standard states. It includes zero-point motion and the heat that the compound and its elements take up from 0 K, which a calculated formation energy leaves out.", "The measured volume is a single paper's, mostly at room temperature, and other papers' can differ from it by 1 or 2%.", "The starting structure is a measured one from the Crystallography Open Database, with 2 atoms in the primitive cell.", "Each ground state has the lowest of a few collinear magnetic orders, which needn't be the real crystal's.", "A method without structure_from relaxed the crystal itself. Its time sums all of its runs on this crystal, with any search of magnetic orders. A method with structure_from starts from that ground state, whose runs its time leaves out, and so does one with relaxed_again_from, which then relaxes the crystal by its own method. Runs on elements and free atoms, which many crystals share, are mostly left out too. Machines differ, so like runs' times can differ severalfold. K-points are counted before symmetry."], "measured": [{"quantity": "enthalpy of formation", "value": -1.497, "conditions": "give or take 0.061, by oxide melt solution calorimetry, taken here to be of the form with space group Fm-3m", "source": "Goncharov et al., Journal of Nuclear Materials, 2022"}, {"quantity": "cohesive energy", "value": 6.71, "conditions": "as an enthalpy, which we made from the first enthalpy of formation above and the elements' measured enthalpies of atomisation at 298 K", "source": "for the elements, Cox et al., CODATA Key Values for Thermodynamics, 1989", "remark": "Vibrations, and the free atoms' spin–orbit coupling, usually put such a value below the cohesive energy that is calculated without them, most of all with light or with heavy elements."}], "calculated": {"learned potentials": [{"method": "MACE-MPA-0 (a learned potential that was trained on PBE), at its own relaxed structure and not DFT's", "program": "UPET 0.3.1; MACE 0.3.16; ASE 3.30", "values": {"formation energy": -1.304}, "minus_measured": {"formation energy": 0.193}, "vCPU_hours": 0.31, "longest_run": "The learned potentials MACE-MPA-0, PET-OMat and PET-OMATPES, relaxation in each (41 atoms): 48 s on 4 vCPUs (AMD EPYC)", "time_is_shared_with": ["PET-OMATPES", "PET-OMat"]}, {"method": "PET-OMat (a learned potential that was trained on PBE), at its own relaxed structure and not DFT's", "program": "UPET 0.3.1; MACE 0.3.16; ASE 3.30", "values": {"formation energy": -1.343}, "minus_measured": {"formation energy": 0.154}, "vCPU_hours": 0.31, "longest_run": "The learned potentials MACE-MPA-0, PET-OMat and PET-OMATPES, relaxation in each (41 atoms): 48 s on 4 vCPUs (AMD EPYC)", "time_is_shared_with": ["PET-OMATPES", "MACE-MPA-0"]}, {"method": "PET-OMATPES (a learned potential that was trained on r²SCAN), at its own relaxed structure and not DFT's", "program": "UPET 0.3.1; MACE 0.3.16; ASE 3.30", "values": {"formation energy": -1.542}, "minus_measured": {"formation energy": -0.045}, "vCPU_hours": 0.31, "longest_run": "The learned potentials MACE-MPA-0, PET-OMat and PET-OMATPES, relaxation in each (41 atoms): 48 s on 4 vCPUs (AMD EPYC)", "time_is_shared_with": ["PET-OMat", "MACE-MPA-0"]}], "the local density approximation": [{"method": "LDA", "program": "our DFT code", "notes": ["Its PAW files were made for PBE, and in tests two programs' LDA formation energies typically differed by 0.01 eV per atom, and by 0.02 in oxides."], "values": {"formation energy": -1.469}, "minus_measured": {"formation energy": 0.028}, "volume_above_measured_percent": -6.3, "magnetic_order": "ferromagnetic", "vCPU_hours": 1.3, "longest_run": "Our DFT code, LDA relaxation (4 atoms, 4,000 k-points, spin-polarised, 6 steps): 2.3 min on 16 vCPUs (AMD EPYC)"}], "GGAs": [{"method": "AM05", "program": "VASP 6.6.1", "notes": ["H₂ and N₂ may have been run in smaller boxes in this functional, which moves their energies by about 4 and 3 meV per atom."], "values": {"formation energy": -1.261}, "minus_measured": {"formation energy": 0.236}, "volume_above_measured_percent": -5.7, "magnetic_order": "ferromagnetic"}, {"method": "BLYP", "program": "our DFT code", "values": {"formation energy": -1.335}, "minus_measured": {"formation energy": 0.162}, "volume_above_measured_percent": 4.2, "magnetic_order": "ferromagnetic", "vCPU_hours": 0.58, "longest_run": "Our DFT code, BLYP relaxation (8 atoms, 324 k-points, spin-polarised, 6 steps): 53 s on 4 vCPUs (AMD EPYC)"}, {"method": "PBE", "program": "VASP 6.6.1", "values": {"formation energy": -1.315}, "minus_measured": {"formation energy": 0.182}, "volume_above_measured_percent": -1.6, "magnetic_order": "ferromagnetic"}, {"method": "PBE", "program": "our DFT code", "values": {"formation energy": -1.284}, "minus_measured": {"formation energy": 0.213}, "volume_above_measured_percent": -1.3, "magnetic_order": "ferromagnetic", "vCPU_hours": 0.59, "longest_run": "Our DFT code, PBE relaxation (8 atoms, 432 k-points, spin-polarised, 6 steps): 39 s on 16 vCPUs (AMD EPYC)"}, {"method": "PBEsol", "program": "our DFT code", "values": {"formation energy": -1.341}, "minus_measured": {"formation energy": 0.156}, "volume_above_measured_percent": -4.8, "magnetic_order": "ferromagnetic", "vCPU_hours": 0.78, "longest_run": "Our DFT code, PBEsol single point (8 atoms, 2,000 k-points, spin-polarised): 47 s on 16 vCPUs (Intel Xeon)"}, {"method": "PBEsol", "program": "VASP 6.6.1", "values": {"formation energy": -1.379}, "minus_measured": {"formation energy": 0.118}, "volume_above_measured_percent": -5.0, "magnetic_order": "ferromagnetic"}, {"method": "revPBE", "program": "our DFT code", "values": {"formation energy": -1.176}, "minus_measured": {"formation energy": 0.321}, "volume_above_measured_percent": 0.0, "magnetic_order": "ferromagnetic", "vCPU_hours": 0.71, "longest_run": "Our DFT code, revPBE relaxation (8 atoms, 432 k-points, spin-polarised, 6 steps): 46 s on 16 vCPUs (Intel Xeon)"}, {"method": "RPBE", "program": "our DFT code", "values": {"formation energy": -1.166}, "minus_measured": {"formation energy": 0.331}, "volume_above_measured_percent": 0.4, "magnetic_order": "ferromagnetic", "vCPU_hours": 0.69, "longest_run": "Our DFT code, RPBE relaxation (4 atoms, 4,000 k-points, spin-polarised, 5 steps): 70 s on 16 vCPUs (AMD EPYC)"}], "GGAs with dispersion forces": [{"method": "BEEF-vdW", "program": "VASP 6.6.1", "values": {"formation energy": -1.323}, "minus_measured": {"formation energy": 0.174}, "volume_above_measured_percent": 1.1, "magnetic_order": "ferromagnetic"}, {"method": "optB86b-vdW", "program": "VASP 6.6.1", "values": {"formation energy": -1.477}, "minus_measured": {"formation energy": 0.02}, "volume_above_measured_percent": -2.6, "magnetic_order": "ferromagnetic"}, {"method": "optB88-vdW", "program": "VASP 6.6.1", "values": {"formation energy": -1.528}, "minus_measured": {"formation energy": -0.031}, "volume_above_measured_percent": -0.7, "magnetic_order": "ferromagnetic"}, {"method": "PBE+D3", "program": "our DFT code", "values": {"formation energy": -1.315}, "minus_measured": {"formation energy": 0.182}, "volume_above_measured_percent": -3.7, "magnetic_order": "ferromagnetic", "vCPU_hours": 0.76, "longest_run": "Our DFT code, PBE+D3 single point (8 atoms, 2,000 k-points, spin-polarised): 54 s on 16 vCPUs (Intel Xeon)"}, {"method": "rev-vdW-DF2", "program": "VASP 6.6.1", "values": {"formation energy": -1.46}, "minus_measured": {"formation energy": 0.037}, "volume_above_measured_percent": -2.6, "magnetic_order": "ferromagnetic"}, {"method": "revPBE+D3", "program": "our DFT code", "values": {"formation energy": -1.258}, "minus_measured": {"formation energy": 0.239}, "volume_above_measured_percent": -4.6, "magnetic_order": "ferromagnetic", "vCPU_hours": 0.65, "longest_run": "Our DFT code, revPBE+D3 relaxation (4 atoms, 3,872 k-points, spin-polarised, 4 steps): 43 s on 16 vCPUs (Intel Xeon)"}, {"method": "rVV10", "program": "VASP 6.6.1", "values": {"formation energy": -1.501}, "minus_measured": {"formation energy": -0.004}, "volume_above_measured_percent": 2.2, "magnetic_order": "ferromagnetic"}, {"method": "vdW-DF-cx", "program": "VASP 6.6.1", "values": {"formation energy": -1.445}, "minus_measured": {"formation energy": 0.052}, "volume_above_measured_percent": -3.9, "magnetic_order": "ferromagnetic"}, {"method": "vdW-DF2", "program": "VASP 6.6.1", "values": {"formation energy": -1.548}, "minus_measured": {"formation energy": -0.051}, "volume_above_measured_percent": 8.7, "magnetic_order": "ferromagnetic, undecided"}, {"method": "vdW-DF3-opt2", "program": "VASP 6.6.1", "values": {"formation energy": -1.486}, "minus_measured": {"formation energy": 0.011}, "volume_above_measured_percent": -2.9, "magnetic_order": "ferromagnetic"}, {"method": "BEEF-vdW, with its ensemble's spread", "program": "VASP 6.6.1", "relaxed_again_from": "r²SCAN", "magnetic_order_of_its_ground_state": "antiferromagnetic", "uncertainty_of_the_calculation": {"formation energy": 0.3}, "values": {"formation energy": -1.305}, "minus_measured": {"formation energy": 0.192}}], "meta-GGAs": [{"method": "LAK", "program": "VASP 6.6.1", "values": {"formation energy": -1.533}, "minus_measured": {"formation energy": -0.036}, "volume_above_measured_percent": 5.4, "magnetic_order": "antiferromagnetic", "notes_on_the_results": {"notes": ["Its formation energy is from distorted γ-U (space group Fmmm, antiferromagnetic in LAK, unlike the real metal; LAK puts this form 40 meV per atom lower than α-U) and N₂ molecules."]}}, {"method": "MS2", "program": "VASP 6.6.1", "notes": ["In our tests on magnetic metals, MS2's runs in VASP on one structure settled in states up to 0.17 eV per atom apart."], "values": {"formation energy": -1.204}, "minus_measured": {"formation energy": 0.293}, "volume_above_measured_percent": -4.5, "magnetic_order": "ferromagnetic"}, {"method": "OFR2", "program": "VASP 6.6.1", "notes": ["In our tests this functional took one or more elements, which it isn't run on, to energies that seem too low by over 0.1 eV per atom. A compound could do the same."], "values": {"formation energy": -1.442}, "minus_measured": {"formation energy": 0.055}, "volume_above_measured_percent": -3.4, "magnetic_order": "ferromagnetic"}, {"method": "revTPSS", "program": "VASP 6.6.1", "notes": ["In our tests this functional took one or more elements, which it isn't run on, to energies that seem too low by over 0.1 eV per atom. A compound could do the same."], "values": {"formation energy": -1.337}, "minus_measured": {"formation energy": 0.16}, "volume_above_measured_percent": -3.5, "magnetic_order": "ferromagnetic"}, {"method": "r²SCAN", "program": "our DFT code", "values": {"formation energy": -1.516, "cohesive energy": 6.64}, "minus_measured": {"formation energy": -0.019, "cohesive energy": -0.07}, "volume_above_measured_percent": 1.2, "magnetic_order": "antiferromagnetic", "vCPU_hours": 1.3, "longest_run": "Our DFT code, r²SCAN relaxation (4 atoms, 4,000 k-points, spin-polarised, 4 steps): 80 s on 16 vCPUs (Intel Xeon)"}, {"method": "r²SCAN", "program": "VASP 6.6.1", "values": {"formation energy": -1.553, "cohesive energy": 6.71}, "minus_measured": {"formation energy": -0.056, "cohesive energy": 0.0}, "volume_above_measured_percent": 0.8, "magnetic_order": "antiferromagnetic"}, {"method": "r²SCAN+D3", "program": "our DFT code", "values": {"formation energy": -1.525}, "minus_measured": {"formation energy": -0.028}, "volume_above_measured_percent": 0.0, "magnetic_order": "antiferromagnetic", "vCPU_hours": 1.1, "longest_run": "Our DFT code, r²SCAN+D3 relaxation (4 atoms, 4,000 k-points, spin-polarised, 4 steps): 1.9 min on 16 vCPUs (Intel Xeon)"}, {"method": "r²SCAN+D4", "program": "our DFT code", "values": {"formation energy": -1.558}, "minus_measured": {"formation energy": -0.061}, "volume_above_measured_percent": 0.3, "magnetic_order": "antiferromagnetic", "vCPU_hours": 0.86, "longest_run": "Our DFT code, r²SCAN+D4 relaxation (4 atoms, 4,000 k-points, spin-polarised, 4 steps): 66 s on 16 vCPUs (Intel Xeon)"}, {"method": "r²SCAN+rVV10", "program": "our DFT code", "values": {"formation energy": -1.551, "cohesive energy": 6.95}, "minus_measured": {"formation energy": -0.054, "cohesive energy": 0.24}, "volume_above_measured_percent": 0.1, "magnetic_order": "antiferromagnetic", "vCPU_hours": 1.2, "longest_run": "Our DFT code, r²SCAN+rVV10 relaxation (4 atoms, 864 k-points, spin-polarised, 6 steps): 88 s on 16 vCPUs (AMD EPYC)"}, {"method": "r²SCAN-L", "program": "VASP 6.6.1", "notes": ["In our tests this functional took one or more elements, which it isn't run on, to energies that seem too low by over 0.1 eV per atom. A compound could do the same."], "values": {"formation energy": -1.546}, "minus_measured": {"formation energy": -0.049}, "volume_above_measured_percent": 2.2, "magnetic_order": "antiferromagnetic"}, {"method": "SCAN", "program": "VASP 6.6.1", "notes": ["In our first four compounds of uranium, SCAN in VASP lay unusually far from r²SCAN, by 0.6 to 0.9 eV per U and 3 to 5% in volume. We haven't checked whether that comes from the functional or from its PAW file, which was made for PBE."], "values": {"formation energy": -1.256}, "minus_measured": {"formation energy": 0.241}, "volume_above_measured_percent": -3.7, "magnetic_order": "ferromagnetic"}, {"method": "r²SCAN+rVV10, corrected for spin–orbit coupling", "program": "our DFT code", "structure_from": "r²SCAN+rVV10", "spin_orbit_shift_from": {"formation energy": "r²SCAN+rVV10+SOC in our DFT code"}, "values": {"formation energy": -1.596}, "minus_measured": {"formation energy": -0.099}, "vCPU_hours": 0.33, "longest_run": "Our DFT code, r²SCAN+rVV10+SOC single point with density of states (4 atoms, 2,916 k-points): 75 s on 16 vCPUs (AMD EPYC)"}, {"method": "r²SCAN, corrected for spin–orbit coupling", "program": "our DFT code", "structure_from": "r²SCAN", "spin_orbit_shift_from": {"formation energy": "r²SCAN+SOC in our DFT code"}, "values": {"formation energy": -1.557}, "minus_measured": {"formation energy": -0.06}, "vCPU_hours": 0.51, "longest_run": "Our DFT code, r²SCAN+SOC single point with density of states (4 atoms, 2,916 k-points): 1.9 min on 16 vCPUs (Intel Xeon)"}], "hybrid functionals": [{"method": "B3LYP", "program": "our DFT code", "notes": ["Elemental U has several states of the f electrons in B3LYP, and we haven't checked that the lowest is found. So a formation energy is less sure than usual."], "values": {"formation energy": -1.714}, "minus_measured": {"formation energy": -0.217}, "volume_above_measured_percent": 7.3, "magnetic_order": "ferrimagnetic, undecided", "vCPU_hours": 54, "longest_run": "Our DFT code, B3LYP relaxation (4 atoms, 864 k-points, spin-polarised, 8 steps): 1.7 h on 16 vCPUs (AMD EPYC)"}, {"method": "HSE06", "program": "our DFT code", "notes": ["Elemental U has several states of the f electrons in HSE06, and we haven't checked that the lowest is found. So a formation energy is less sure than usual."], "values": {"formation energy": -1.665}, "minus_measured": {"formation energy": -0.168}, "volume_above_measured_percent": 2.1, "magnetic_order": "ferrimagnetic, undecided", "vCPU_hours": 40, "longest_run": "Our DFT code, HSE06 relaxation (4 atoms, 864 k-points, spin-polarised, 7 steps): 1.7 h on 16 vCPUs (Intel Xeon)"}, {"method": "HSE06+D3", "program": "our DFT code", "notes": ["Elemental U has several states of the f electrons in HSE06+D3, and we haven't checked that the lowest is found. So a formation energy is less sure than usual."], "values": {"formation energy": -1.575}, "minus_measured": {"formation energy": -0.078}, "volume_above_measured_percent": -1.8, "magnetic_order": "ferrimagnetic", "vCPU_hours": 29, "longest_run": "Our DFT code, HSE06+D3 relaxation (4 atoms, 864 k-points, spin-polarised, 10 steps): 77 min on 16 vCPUs (AMD EPYC)"}, {"method": "HSEsol", "program": "our DFT code", "notes": ["Elemental U has several states of the f electrons in HSEsol, and we haven't checked that the lowest is found. So a formation energy is less sure than usual."], "values": {"formation energy": -1.658}, "minus_measured": {"formation energy": -0.161}, "volume_above_measured_percent": -0.6, "magnetic_order": "ferrimagnetic", "vCPU_hours": 45, "longest_run": "Our DFT code, HSEsol relaxation (4 atoms, 864 k-points, spin-polarised, 16 steps): 2.3 h on 16 vCPUs (AMD EPYC)"}, {"method": "PBE0", "program": "our DFT code", "notes": ["Elemental U has several states of the f electrons in PBE0, and we haven't checked that the lowest is found. So a formation energy is less sure than usual."], "values": {"formation energy": -1.715}, "minus_measured": {"formation energy": -0.218}, "volume_above_measured_percent": 2.5, "magnetic_order": "ferrimagnetic, undecided", "vCPU_hours": 73, "longest_run": "Our DFT code, PBE0 single point (4 atoms, 864 k-points, spin-polarised): 2.1 h on 16 vCPUs (AMD EPYC)"}, {"method": "r²SCAN0", "program": "our DFT code", "notes": ["Elemental U has several states of the f electrons in r²SCAN0, and we haven't checked that the lowest is found. So a formation energy is less sure than usual."], "values": {"formation energy": -2.015}, "minus_measured": {"formation energy": -0.518}, "volume_above_measured_percent": 4.8, "magnetic_order": "antiferromagnetic, undecided", "vCPU_hours": 22, "longest_run": "Our DFT code, r²SCAN0 relaxation (4 atoms, 864 k-points, spin-polarised, 6 steps): 38 min on 16 vCPUs (AMD EPYC)"}, {"method": "r²SCANh", "program": "our DFT code", "notes": ["Elemental U has several states of the f electrons in r²SCANh, and we haven't checked that the lowest is found. So a formation energy is less sure than usual."], "values": {"formation energy": -1.668}, "minus_measured": {"formation energy": -0.171}, "volume_above_measured_percent": 3.1, "magnetic_order": "antiferromagnetic", "vCPU_hours": 27, "longest_run": "Our DFT code, r²SCANh relaxation (4 atoms, 864 k-points, spin-polarised, 7 steps): 48 min on 16 vCPUs (AMD EPYC)", "notes_on_the_results": {"notes": ["Its relaxed structure has space group R-3m, to within 0.1 Å."]}}, {"method": "HSE06, corrected for spin–orbit coupling", "program": "our DFT code", "structure_from": "HSE06", "spin_orbit_shift_from": {"formation energy": "r²SCAN+SOC in our DFT code"}, "notes": ["Elemental U has several states of the f electrons in HSE06, and we haven't checked that the lowest is found. So a formation energy is less sure than usual."], "values": {"formation energy": -1.708}, "minus_measured": {"formation energy": -0.211}, "vCPU_hours": 1.6, "longest_run": "Our DFT code, r²SCAN+SOC single point with density of states (4 atoms, 2,312 k-points): 5.9 min on 16 vCPUs (AMD EPYC)"}], "the RPA": [{"method": "RPA", "program": "VASP 6.6.1", "structure_from": "r²SCAN", "magnetic_order_of_its_ground_state": "antiferromagnetic", "uncertainty_of_the_calculation": {"formation energy": 0.31}, "notes": ["In our tests VASP's RPA missed the measured formation enthalpies of seven relaxed compounds of Th, U, Np and Pu by 0.20 eV per atom on average, mostly by binding them too weakly, and r²SCAN by 0.07.", "In our two tests on magnetic alloys the RPA was no surer than r²SCAN: both came within 0.02 eV per atom of CoPt's measured formation enthalpy, and bound FePt about 0.1 too strongly.", "The RPA's orbitals, r²SCAN's and not PBEsol's, were chosen here partly because they matched measured energies and volumes slightly better, in tests that may have included this crystal."], "values": {"formation energy": -1.31}, "minus_measured": {"formation energy": 0.19}}]}, "without_a_value": [{"methods": ["r²SCAN in ABINIT"], "why": "Our set-up doesn't run it."}, {"methods": ["AFQMC on cohesion, on r²SCAN in our DFT code"], "why": "Our set-up doesn't run it: This set-up of AFQMC has no energy for a free atom of U."}, {"methods": ["diffusion Monte Carlo on cohesion, on r²SCAN in our DFT code"], "why": "Our set-up doesn't run it: This tool has no energy for a free atom of U."}], "notes_on_the_results": {"notes_on_several_methods": [{"methods": ["BEEF-vdW, with its ensemble's spread", "LAK", "r²SCAN", "r²SCAN+D3", "r²SCAN+D4", "r²SCAN+rVV10", "r²SCAN+rVV10, corrected for spin–orbit coupling", "r²SCAN, corrected for spin–orbit coupling", "RPA"], "note": "Its relaxed structure has space group R-3m."}, {"methods": ["B3LYP", "HSE06", "HSE06+D3", "HSEsol", "PBE0", "HSE06, corrected for spin–orbit coupling"], "note": "Its ground state is ferrimagnetic by opposed spins, unequal in size or number, on sites that are all alike in the starting structure."}]}}